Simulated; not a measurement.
{"formula": "Ba2Cu3O4Cl2", "space_group": "I4/mmm", "property": "cell", "units": {"volume": "Å³ per atom", "a": "Å", "c": "Å"}, "notes": ["The measured volume is a single paper's, mostly at room temperature, and other papers' can differ from it by 1 or 2%.", "A calculated cell leaves out zero-point and thermal expansion, unless its method names them.", "The starting structure is a measured one from the Crystallography Open Database, with 11 atoms in the primitive cell.", "The ground states with a U are in r²SCAN+U (U = 3 eV on Cu).", "Each ground state has the lowest of a few collinear magnetic orders, which needn't be the real crystal's.", "A method without structure_from relaxed the crystal itself. Its time sums all of its runs on this crystal, with any search of magnetic orders. A method with structure_from starts from that ground state, whose runs its time leaves out, and so does one with relaxed_again_from, which then relaxes the crystal by its own method. Runs on elements and free atoms, which many crystals share, are mostly left out too. Machines differ, so like runs' times can differ severalfold. K-points are counted before symmetry."], "notes_on_several_methods": [{"methods": ["LDA", "AM05", "BLYP", "PBE", "PBEsol", "revPBE", "RPBE", "BEEF-vdW", "optB86b-vdW", "optB88-vdW", "PBE+D3", "rev-vdW-DF2", "revPBE+D3", "rVV10", "vdW-DF-cx", "vdW-DF2", "vdW-DF3-opt2", "revTPSS", "r²SCAN", "r²SCAN+D3", "r²SCAN+D4", "r²SCAN+rVV10", "SCAN"], "note": "The ground state's runs didn't search the filling of the open d or f shell, so a state of lower energy, perhaps with a gap, may have been missed."}], "measured": [{"quantity": "volume", "value": 19.1, "conditions": "at an unlisted temperature", "source": "Kipka and Müller-Buschbaum, Zeitschrift für anorganische und allgemeine Chemie, 1976; COD 2002172"}, {"quantity": "a", "value": 5.517, "conditions": "at an unlisted temperature", "source": "Kipka and Müller-Buschbaum, Zeitschrift für anorganische und allgemeine Chemie, 1976; COD 2002172"}, {"quantity": "c", "value": 13.808, "conditions": "at an unlisted temperature", "source": "Kipka and Müller-Buschbaum, Zeitschrift für anorganische und allgemeine Chemie, 1976; COD 2002172"}], "calculated": {"the local density approximation": [{"method": "LDA", "program": "our DFT code", "values": {"volume": 18.1, "a": 5.409, "c": 13.609}, "minus_measured": {"volume": -1.0, "a": -0.108, "c": -0.199}, "volume_above_measured_percent": -5.3, "magnetic_order": "ferromagnetic, undecided", "vCPU_hours": 0.85, "longest_run": "Our DFT code, LDA single point (22 atoms, 256 k-points, spin-polarised): 49 s on 16 vCPUs (Intel Xeon)"}], "GGAs": [{"method": "AM05", "program": "VASP 6.6.1", "values": {"volume": 19.45, "a": 5.478, "c": 14.257}, "minus_measured": {"volume": 0.35, "a": -0.039, "c": 0.449}, "volume_above_measured_percent": 1.8, "magnetic_order": "ferromagnetic, undecided"}, {"method": "BLYP", "program": "our DFT code", "values": {"volume": 21.27, "a": 5.605, "c": 14.899}, "minus_measured": {"volume": 2.17, "a": 0.088, "c": 1.091}, "volume_above_measured_percent": 11.4, "magnetic_order": "ferromagnetic, undecided", "vCPU_hours": 0.84, "longest_run": "Our DFT code, BLYP single point (22 atoms, 196 k-points, spin-polarised): 78 s on 16 vCPUs (AMD EPYC)"}, {"method": "PBE", "program": "our DFT code", "values": {"volume": 20.17, "a": 5.542, "c": 14.446}, "minus_measured": {"volume": 1.07, "a": 0.025, "c": 0.638}, "volume_above_measured_percent": 5.6, "magnetic_order": "ferromagnetic, undecided", "vCPU_hours": 1.2, "longest_run": "Our DFT code, PBE single point (44 atoms, 144 k-points, spin-polarised): 82 s on 16 vCPUs (AMD EPYC)"}, {"method": "PBEsol", "program": "our DFT code", "values": {"volume": 18.93, "a": 5.467, "c": 13.934}, "minus_measured": {"volume": -0.17, "a": -0.05, "c": 0.126}, "volume_above_measured_percent": -0.9, "magnetic_order": "ferromagnetic, undecided", "vCPU_hours": 0.87, "longest_run": "Our DFT code, PBEsol single point (44 atoms, 64 k-points, spin-polarised, light settings): 66 s on 16 vCPUs (AMD EPYC)"}, {"method": "revPBE", "program": "our DFT code", "values": {"volume": 21.03, "a": 5.585, "c": 14.832}, "minus_measured": {"volume": 1.93, "a": 0.068, "c": 1.024}, "volume_above_measured_percent": 10.1, "magnetic_order": "ferromagnetic, undecided", "vCPU_hours": 1.3, "longest_run": "Our DFT code, revPBE single point (44 atoms, 144 k-points, spin-polarised): 87 s on 16 vCPUs (AMD EPYC)"}, {"method": "RPBE", "program": "our DFT code", "values": {"volume": 21.32, "a": 5.601, "c": 14.948}, "minus_measured": {"volume": 2.22, "a": 0.084, "c": 1.14}, "volume_above_measured_percent": 11.6, "magnetic_order": "antiferromagnetic, undecided", "vCPU_hours": 0.63, "longest_run": "Our DFT code, RPBE single point with band energies (22 atoms, 196 k-points, bands at 118 k-points, spin-polarised): 42 s on 16 vCPUs (AMD EPYC)"}], "GGAs with dispersion forces": [{"method": "BEEF-vdW", "program": "VASP 6.6.1", "values": {"volume": 20.55, "a": 5.591, "c": 14.465}, "minus_measured": {"volume": 1.45, "a": 0.074, "c": 0.657}, "volume_above_measured_percent": 7.6, "magnetic_order": "ferromagnetic, undecided"}, {"method": "optB86b-vdW", "program": "VASP 6.6.1", "values": {"volume": 19.17, "a": 5.529, "c": 13.796}, "minus_measured": {"volume": 0.07, "a": 0.012, "c": -0.012}, "volume_above_measured_percent": 0.3, "magnetic_order": "ferromagnetic, undecided"}, {"method": "optB88-vdW", "program": "VASP 6.6.1", "values": {"volume": 19.43, "a": 5.551, "c": 13.871}, "minus_measured": {"volume": 0.33, "a": 0.034, "c": 0.063}, "volume_above_measured_percent": 1.7, "magnetic_order": "ferromagnetic, undecided"}, {"method": "PBE+D3", "program": "our DFT code", "values": {"volume": 19.18, "a": 5.531, "c": 13.795}, "minus_measured": {"volume": 0.08, "a": 0.014, "c": -0.013}, "volume_above_measured_percent": 0.4, "magnetic_order": "ferromagnetic, undecided", "vCPU_hours": 0.83, "longest_run": "Our DFT code, PBE+D3 relaxation (22 atoms, 256 k-points, spin-polarised, 4 steps): 36 s on 16 vCPUs (AMD EPYC)"}, {"method": "rev-vdW-DF2", "program": "VASP 6.6.1", "values": {"volume": 19.32, "a": 5.532, "c": 13.891}, "minus_measured": {"volume": 0.22, "a": 0.015, "c": 0.083}, "volume_above_measured_percent": 1.1, "magnetic_order": "ferromagnetic, undecided"}, {"method": "revPBE+D3", "program": "our DFT code", "values": {"volume": 19.06, "a": 5.556, "c": 13.585}, "minus_measured": {"volume": -0.04, "a": 0.039, "c": -0.223}, "volume_above_measured_percent": -0.2, "magnetic_order": "ferromagnetic, undecided", "vCPU_hours": 1.0, "longest_run": "Our DFT code, revPBE+D3 single point (11 atoms, 512 k-points, spin-polarised): 88 s on 16 vCPUs (Intel Xeon)"}, {"method": "rVV10", "program": "VASP 6.6.1", "values": {"volume": 19.64, "a": 5.583, "c": 13.862}, "minus_measured": {"volume": 0.54, "a": 0.066, "c": 0.054}, "volume_above_measured_percent": 2.8, "magnetic_order": "ferromagnetic, undecided"}, {"method": "vdW-DF-cx", "program": "VASP 6.6.1", "values": {"volume": 18.92, "a": 5.51, "c": 13.713}, "minus_measured": {"volume": -0.18, "a": -0.007, "c": -0.095}, "volume_above_measured_percent": -0.9, "magnetic_order": "ferromagnetic, undecided"}, {"method": "vdW-DF2", "program": "VASP 6.6.1", "values": {"volume": 21.08, "a": 5.668, "c": 14.435}, "minus_measured": {"volume": 1.98, "a": 0.151, "c": 0.627}, "volume_above_measured_percent": 10.3, "magnetic_order": "ferromagnetic, undecided"}, {"method": "vdW-DF3-opt2", "program": "VASP 6.6.1", "values": {"volume": 19.15, "a": 5.524, "c": 13.807}, "minus_measured": {"volume": 0.05, "a": 0.007, "c": -0.001}, "volume_above_measured_percent": 0.2, "magnetic_order": "ferromagnetic, undecided"}], "meta-GGAs": [{"method": "LAK", "program": "VASP 6.6.1", "values": {"volume": 19.95, "a": 5.56, "c": 14.192}, "minus_measured": {"volume": 0.85, "a": 0.043, "c": 0.384}, "volume_above_measured_percent": 4.4, "magnetic_order": "ferrimagnetic, undecided"}, {"method": "MS2", "program": "VASP 6.6.1", "values": {"volume": 19.43, "a": 5.493, "c": 14.165}, "minus_measured": {"volume": 0.33, "a": -0.024, "c": 0.357}, "volume_above_measured_percent": 1.7, "magnetic_order": "ferrimagnetic, undecided"}, {"method": "revTPSS", "program": "VASP 6.6.1", "values": {"volume": 19.56, "a": 5.508, "c": 14.184}, "minus_measured": {"volume": 0.46, "a": -0.009, "c": 0.376}, "volume_above_measured_percent": 2.4, "magnetic_order": "ferromagnetic, undecided"}, {"method": "r²SCAN", "program": "our DFT code", "values": {"volume": 19.42, "a": 5.495, "c": 14.151}, "minus_measured": {"volume": 0.32, "a": -0.022, "c": 0.343}, "volume_above_measured_percent": 1.7, "magnetic_order": "ferrimagnetic, undecided", "vCPU_hours": 1.6, "longest_run": "Our DFT code, r²SCAN single point with band energies (11 atoms, 400 k-points, bands at 184 k-points, spin-polarised): 44 s on 16 vCPUs (Intel Xeon)"}, {"method": "r²SCAN", "program": "VASP 6.6.1", "values": {"volume": 19.42, "a": 5.494, "c": 14.155}, "minus_measured": {"volume": 0.32, "a": -0.023, "c": 0.347}, "volume_above_measured_percent": 1.7, "magnetic_order": "ferrimagnetic, undecided"}, {"method": "r²SCAN+D3", "program": "our DFT code", "values": {"volume": 18.98, "a": 5.49, "c": 13.857}, "minus_measured": {"volume": -0.12, "a": -0.027, "c": 0.049}, "volume_above_measured_percent": -0.6, "magnetic_order": "ferrimagnetic, undecided", "vCPU_hours": 1.5, "longest_run": "Our DFT code, r²SCAN+D3 single point with band energies (11 atoms, 512 k-points, bands at 184 k-points, spin-polarised): 48 s on 16 vCPUs (AMD EPYC)"}, {"method": "r²SCAN+D4", "program": "our DFT code", "values": {"volume": 19.12, "a": 5.492, "c": 13.949}, "minus_measured": {"volume": 0.02, "a": -0.025, "c": 0.141}, "volume_above_measured_percent": 0.1, "magnetic_order": "ferrimagnetic, undecided", "vCPU_hours": 1.7, "longest_run": "Our DFT code, r²SCAN+D4 single point (22 atoms, 64 k-points, spin-polarised, light settings): 70 s on 16 vCPUs (Intel Xeon)"}, {"method": "r²SCAN+rVV10", "program": "our DFT code", "values": {"volume": 18.92, "a": 5.49, "c": 13.805}, "minus_measured": {"volume": -0.18, "a": -0.027, "c": -0.003}, "volume_above_measured_percent": -1.0, "magnetic_order": "ferrimagnetic, undecided", "vCPU_hours": 1.8, "longest_run": "Our DFT code, r²SCAN+rVV10 single point with band energies (11 atoms, 512 k-points, bands at 20 k-points, spin-polarised): 74 s on 16 vCPUs (Intel Xeon)"}, {"method": "SCAN", "program": "VASP 6.6.1", "values": {"volume": 19.27, "a": 5.482, "c": 14.112}, "minus_measured": {"volume": 0.17, "a": -0.035, "c": 0.304}, "volume_above_measured_percent": 0.9, "magnetic_order": "ferrimagnetic, undecided"}], "functionals with a Hubbard U": [{"method": "r²SCAN+U", "program": "our DFT code", "values": {"volume": 19.37, "a": 5.514, "c": 14.014}, "minus_measured": {"volume": 0.27, "a": -0.003, "c": 0.206}, "volume_above_measured_percent": 1.4, "magnetic_order": "ferrimagnetic, undecided", "vCPU_hours": 1.6, "longest_run": "Our DFT code, r²SCAN+U search for the lowest filling of the orbitals (11 atoms, 16 k-points, spin-polarised, light settings): 90 s on 4 vCPUs (AMD EPYC)"}], "hybrid functionals": [{"method": "B3LYP", "program": "our DFT code", "values": {"volume": 20.46, "a": 5.553, "c": 14.593}, "minus_measured": {"volume": 1.36, "a": 0.036, "c": 0.785}, "volume_above_measured_percent": 7.1, "magnetic_order": "ferrimagnetic, undecided", "vCPU_hours": 19, "longest_run": "Our DFT code, B3LYP relaxation (11 atoms, 75 k-points, spin-polarised, 6 steps): 20 min on 16 vCPUs (Intel Xeon)"}, {"method": "HSE06", "program": "our DFT code", "values": {"volume": 19.54, "a": 5.508, "c": 14.169}, "minus_measured": {"volume": 0.44, "a": -0.009, "c": 0.361}, "volume_above_measured_percent": 2.3, "magnetic_order": "ferrimagnetic, undecided", "vCPU_hours": 13, "longest_run": "Our DFT code, PBEsol+U search for the lowest filling of the orbitals (11 atoms, 16 k-points, spin-polarised, light settings): 5.9 min on 4 vCPUs (Intel Xeon)"}, {"method": "HSE06+D3", "program": "our DFT code", "values": {"volume": 18.33, "a": 5.495, "c": 13.351}, "minus_measured": {"volume": -0.77, "a": -0.022, "c": -0.457}, "volume_above_measured_percent": -4.1, "magnetic_order": "ferrimagnetic, undecided", "vCPU_hours": 7.3, "longest_run": "Our DFT code, PBEsol+U search for the lowest filling of the orbitals (11 atoms, 16 k-points, spin-polarised, light settings): 5.5 min on 4 vCPUs (Intel Xeon)"}, {"method": "HSEsol", "program": "our DFT code", "values": {"volume": 18.73, "a": 5.455, "c": 13.849}, "minus_measured": {"volume": -0.37, "a": -0.062, "c": 0.041}, "volume_above_measured_percent": -2.0, "magnetic_order": "ferrimagnetic, undecided", "vCPU_hours": 30, "longest_run": "Our DFT code, HSEsol relaxation (11 atoms, 75 k-points, spin-polarised, 5 steps): 16 min on 16 vCPUs (Intel Xeon)"}, {"method": "PBE0", "program": "our DFT code", "values": {"volume": 19.52, "a": 5.507, "c": 14.157}, "minus_measured": {"volume": 0.42, "a": -0.01, "c": 0.349}, "volume_above_measured_percent": 2.2, "magnetic_order": "ferrimagnetic, undecided", "vCPU_hours": 14, "longest_run": "Our DFT code, PBEsol+U search for the lowest filling of the orbitals (11 atoms, 16 k-points, spin-polarised, light settings): 5.9 min on 4 vCPUs (Intel Xeon)"}, {"method": "r²SCAN0", "program": "our DFT code", "values": {"volume": 19.17, "a": 5.49, "c": 13.991}, "minus_measured": {"volume": 0.07, "a": -0.027, "c": 0.183}, "volume_above_measured_percent": 0.3, "magnetic_order": "ferrimagnetic, undecided", "vCPU_hours": 16, "longest_run": "Our DFT code, r²SCAN0 relaxation (11 atoms, 75 k-points, spin-polarised, 5 steps): 6.5 min on 16 vCPUs (Intel Xeon)"}, {"method": "r²SCANh", "program": "our DFT code", "values": {"volume": 19.32, "a": 5.491, "c": 14.098}, "minus_measured": {"volume": 0.22, "a": -0.026, "c": 0.29}, "volume_above_measured_percent": 1.2, "magnetic_order": "ferrimagnetic, undecided", "vCPU_hours": 15, "longest_run": "Our DFT code, r²SCANh relaxation (11 atoms, 75 k-points, spin-polarised, 5 steps): 11 min on 16 vCPUs (AMD EPYC)"}]}, "without_a_value": [{"methods": ["OFR2 in VASP"], "why": "Our set-up doesn't run it."}]}